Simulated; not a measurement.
{"formula": "TiC", "space_group": "Fm-3m", "property": "formation and cohesive energy", "units": {"formation energy": "eV per atom", "cohesive energy": "eV per atom"}, "notes": ["A measured enthalpy of formation is usually for about 298 K, and from the elements in their standard states. It includes zero-point motion and the heat that the compound and its elements take up from 0 K, which a calculated formation energy leaves out.", "The measured volume is a single paper's, mostly at room temperature, and other papers' can differ from it by 1 or 2%.", "The starting structure is a measured one from the Crystallography Open Database, with 2 atoms in the primitive cell.", "A method without structure_from relaxed the crystal itself. Its time sums all of its runs on this crystal, with any search of magnetic orders. A method with structure_from starts from that ground state, whose runs its time leaves out, and so does one with relaxed_again_from, which then relaxes the crystal by its own method. Runs on elements and free atoms, which many crystals share, are mostly left out too. Machines differ, so like runs' times can differ severalfold. K-points are counted before symmetry."], "measured": [{"quantity": "enthalpy of formation", "value": -0.964, "conditions": "give or take 0.093, at 298 K, taken here to be of the form with space group Fm-3m", "source": "quoted by Ushakov et al., Materials, 2019"}, {"quantity": "cohesive energy", "value": 7.13, "conditions": "as an enthalpy, which we made from the first enthalpy of formation above and the elements' measured enthalpies of atomisation at 298 K", "source": "for the elements, Cox et al., CODATA Key Values for Thermodynamics, 1989", "remark": "Vibrations, and the free atoms' spin–orbit coupling, usually put such a value below the cohesive energy that is calculated without them, most of all with light or with heavy elements."}], "calculated": {"learned potentials": [{"method": "MACE-MPA-0 (a learned potential that was trained on PBE), at its own relaxed structure and not DFT's", "program": "UPET 0.3.1; MACE 0.3.16; ASE 3.30", "values": {"formation energy": -0.805}, "minus_measured": {"formation energy": 0.159}, "vCPU_hours": 0.24, "longest_run": "The learned potentials MACE-MPA-0, PET-MAD, PET-OMat and PET-OMATPES, relaxation in each (38 atoms): 45 s on 4 vCPUs (AMD EPYC)", "time_is_shared_with": ["PET-MAD", "PET-OMATPES", "PET-OMat"]}, {"method": "PET-MAD (a learned potential that was trained on r²SCAN), at its own relaxed structure and not DFT's", "program": "UPET 0.3.1; MACE 0.3.16; ASE 3.30", "values": {"formation energy": -0.999}, "minus_measured": {"formation energy": -0.035}, "vCPU_hours": 0.24, "longest_run": "The learned potentials MACE-MPA-0, PET-MAD, PET-OMat and PET-OMATPES, relaxation in each (38 atoms): 45 s on 4 vCPUs (AMD EPYC)", "time_is_shared_with": ["PET-OMATPES", "PET-OMat", "MACE-MPA-0"]}, {"method": "PET-OMat (a learned potential that was trained on PBE), at its own relaxed structure and not DFT's", "program": "UPET 0.3.1; MACE 0.3.16; ASE 3.30", "values": {"formation energy": -0.814}, "minus_measured": {"formation energy": 0.15}, "vCPU_hours": 0.24, "longest_run": "The learned potentials MACE-MPA-0, PET-MAD, PET-OMat and PET-OMATPES, relaxation in each (38 atoms): 45 s on 4 vCPUs (AMD EPYC)", "time_is_shared_with": ["PET-MAD", "PET-OMATPES", "MACE-MPA-0"]}, {"method": "PET-OMATPES (a learned potential that was trained on r²SCAN), at its own relaxed structure and not DFT's", "program": "UPET 0.3.1; MACE 0.3.16; ASE 3.30", "values": {"formation energy": -0.979}, "minus_measured": {"formation energy": -0.015}, "vCPU_hours": 0.24, "longest_run": "The learned potentials MACE-MPA-0, PET-MAD, PET-OMat and PET-OMATPES, relaxation in each (38 atoms): 45 s on 4 vCPUs (AMD EPYC)", "time_is_shared_with": ["PET-MAD", "PET-OMat", "MACE-MPA-0"]}], "the local density approximation": [{"method": "LDA", "program": "our DFT code", "notes": ["Its PAW files were made for PBE, and in tests two programs' LDA formation energies typically differed by 0.01 eV per atom, and by 0.02 in oxides."], "values": {"formation energy": -0.934}, "minus_measured": {"formation energy": 0.03}, "volume_above_measured_percent": -4.6, "vCPU_hours": 0.012, "longest_run": "Our DFT code, LDA relaxation (2 atoms, 22×22×22 k-mesh, 2 steps): 3 s on 4 vCPUs (AMD EPYC)"}], "GGAs": [{"method": "BLYP", "program": "our DFT code", "values": {"formation energy": -0.808}, "minus_measured": {"formation energy": 0.156}, "volume_above_measured_percent": 3.6, "vCPU_hours": 0.014, "longest_run": "Our DFT code, BLYP relaxation (2 atoms, 16×16×16 k-mesh, 6 steps): 4 s on 4 vCPUs (AMD EPYC)"}, {"method": "PBE", "program": "VASP 6.6.1", "values": {"formation energy": -0.83}, "minus_measured": {"formation energy": 0.134}, "volume_above_measured_percent": 0.3}, {"method": "PBE", "program": "our DFT code", "values": {"formation energy": -0.831}, "minus_measured": {"formation energy": 0.133}, "volume_above_measured_percent": 0.3, "vCPU_hours": 0.012, "longest_run": "Our DFT code, PBE relaxation (2 atoms, 22×22×22 k-mesh, 3 steps): 3 s on 4 vCPUs (AMD EPYC)"}, {"method": "PBEsol", "program": "our DFT code", "values": {"formation energy": -0.909}, "minus_measured": {"formation energy": 0.055}, "volume_above_measured_percent": -2.4, "vCPU_hours": 0.014, "longest_run": "Our DFT code, PBEsol relaxation (2 atoms, 16×16×16 k-mesh, 5 steps): 3 s on 4 vCPUs (AMD EPYC)"}, {"method": "PBEsol", "program": "VASP 6.6.1", "values": {"formation energy": -0.91}, "minus_measured": {"formation energy": 0.054}, "volume_above_measured_percent": -2.4}, {"method": "revPBE", "program": "our DFT code", "values": {"formation energy": -0.792}, "minus_measured": {"formation energy": 0.172}, "volume_above_measured_percent": 1.7, "vCPU_hours": 0.013, "longest_run": "Our DFT code, revPBE relaxation (2 atoms, 16×16×16 k-mesh, 4 steps): 3 s on 4 vCPUs (AMD EPYC)"}, {"method": "RPBE", "program": "our DFT code", "values": {"formation energy": -0.779}, "minus_measured": {"formation energy": 0.185}, "volume_above_measured_percent": 2.2, "vCPU_hours": 0.013, "longest_run": "Our DFT code, RPBE relaxation (2 atoms, 22×22×22 k-mesh, 3 steps): 3 s on 4 vCPUs (AMD EPYC)"}], "GGAs with dispersion forces": [{"method": "BEEF-vdW", "program": "VASP 6.6.1", "values": {"formation energy": -0.815}, "minus_measured": {"formation energy": 0.149}, "volume_above_measured_percent": 0.4}, {"method": "optB86b-vdW", "program": "VASP 6.6.1", "values": {"formation energy": -0.947}, "minus_measured": {"formation energy": 0.017}, "volume_above_measured_percent": -0.8}, {"method": "optB88-vdW", "program": "VASP 6.6.1", "values": {"formation energy": -0.945}, "minus_measured": {"formation energy": 0.019}, "volume_above_measured_percent": 0.3}, {"method": "PBE+D3", "program": "our DFT code", "values": {"formation energy": -0.896}, "minus_measured": {"formation energy": 0.068}, "volume_above_measured_percent": -2.6, "vCPU_hours": 0.014, "longest_run": "Our DFT code, PBE+D3 relaxation (2 atoms, 16×16×16 k-mesh, 5 steps): 3 s on 4 vCPUs (AMD EPYC)"}, {"method": "rev-vdW-DF2", "program": "VASP 6.6.1", "values": {"formation energy": -0.935}, "minus_measured": {"formation energy": 0.029}, "volume_above_measured_percent": -0.8}, {"method": "revPBE+D3", "program": "our DFT code", "values": {"formation energy": -0.931}, "minus_measured": {"formation energy": 0.033}, "volume_above_measured_percent": -4.0, "vCPU_hours": 0.013, "longest_run": "Our DFT code, revPBE+D3 relaxation (2 atoms, 16×16×16 k-mesh, 5 steps): 3 s on 4 vCPUs (AMD EPYC)"}, {"method": "rVV10", "program": "VASP 6.6.1", "values": {"formation energy": -0.792}, "minus_measured": {"formation energy": 0.172}, "volume_above_measured_percent": 2.0}, {"method": "vdW-DF-cx", "program": "VASP 6.6.1", "values": {"formation energy": -0.97}, "minus_measured": {"formation energy": -0.006}, "volume_above_measured_percent": -1.6}, {"method": "vdW-DF2", "program": "VASP 6.6.1", "values": {"formation energy": -0.774}, "minus_measured": {"formation energy": 0.19}, "volume_above_measured_percent": 5.5}, {"method": "vdW-DF3-opt2", "program": "VASP 6.6.1", "values": {"formation energy": -0.941}, "minus_measured": {"formation energy": 0.023}, "volume_above_measured_percent": -1.1}, {"method": "BEEF-vdW, with its ensemble's spread", "program": "VASP 6.6.1", "relaxed_again_from": "r²SCAN", "uncertainty_of_the_calculation": {"formation energy": 0.18}, "values": {"formation energy": -0.815}, "minus_measured": {"formation energy": 0.149}}], "meta-GGAs": [{"method": "LAK", "program": "VASP 6.6.1", "values": {"formation energy": -0.857}, "minus_measured": {"formation energy": 0.107}, "volume_above_measured_percent": 1.7, "notes_on_the_results": {"notes": ["Its formation energy is from ω-Ti (space group P6/mmm, ferrimagnetic in LAK, unlike the real metal; LAK puts this form 16 meV per atom lower than hcp Ti) and graphite (space group P6_3/mmc)."]}}, {"method": "MS2", "program": "VASP 6.6.1", "values": {"formation energy": -0.906}, "minus_measured": {"formation energy": 0.058}, "volume_above_measured_percent": -0.5}, {"method": "OFR2", "program": "VASP 6.6.1", "notes": ["In our tests this functional took one or more elements, which it isn't run on, to energies that seem too low by over 0.1 eV per atom. A compound could do the same."], "values": {"formation energy": -1.025}, "minus_measured": {"formation energy": -0.061}, "volume_above_measured_percent": -0.7}, {"method": "revTPSS", "program": "VASP 6.6.1", "notes": ["In our tests this functional took one or more elements, which it isn't run on, to energies that seem too low by over 0.1 eV per atom. A compound could do the same."], "values": {"formation energy": -0.968}, "minus_measured": {"formation energy": -0.004}, "volume_above_measured_percent": -0.7}, {"method": "r²SCAN", "program": "our DFT code", "values": {"formation energy": -0.98, "cohesive energy": 7.13}, "minus_measured": {"formation energy": -0.016, "cohesive energy": 0.0}, "volume_above_measured_percent": 0.0, "vCPU_hours": 0.026, "longest_run": "Our DFT code, r²SCAN single point (2 atoms, 14×14×14 k-mesh, spin-polarised, light settings): 6 s on 4 vCPUs (Intel Xeon)", "notes_on_the_results": {"notes": ["Its formation energy is from ω-Ti (space group P6/mmm, lower in r²SCAN than its usual form) and graphite (space group P6_3/mmc)."]}}, {"method": "r²SCAN", "program": "VASP 6.6.1", "values": {"formation energy": -0.98, "cohesive energy": 7.12}, "minus_measured": {"formation energy": -0.016, "cohesive energy": -0.01}, "volume_above_measured_percent": 0.0, "notes_on_the_results": {"notes": ["Its formation energy is from ω-Ti (space group P6/mmm, lower in r²SCAN than its usual form) and graphite (space group P6_3/mmc)."]}}, {"method": "r²SCAN", "program": "ABINIT 10.8.3", "values": {"formation energy": -0.957}, "minus_measured": {"formation energy": 0.007}, "volume_above_measured_percent": 0.5, "notes_on_the_results": {"notes": ["Its formation energy is from ω-Ti (space group P6/mmm, lower in r²SCAN than its usual form) and graphite (space group P6_3/mmc)."]}}, {"method": "r²SCAN+D3", "program": "our DFT code", "values": {"formation energy": -1.009}, "minus_measured": {"formation energy": -0.045}, "volume_above_measured_percent": -1.3, "vCPU_hours": 0.019, "longest_run": "Our DFT code, r²SCAN+D3 relaxation (2 atoms, 22×22×22 k-mesh, 2 steps): 4 s on 4 vCPUs (AMD EPYC)"}, {"method": "r²SCAN+D4", "program": "our DFT code", "values": {"formation energy": -1.012}, "minus_measured": {"formation energy": -0.048}, "volume_above_measured_percent": -0.7, "vCPU_hours": 0.018, "longest_run": "Our DFT code, r²SCAN+D4 relaxation (2 atoms, 22×22×22 k-mesh, 3 steps): 5 s on 4 vCPUs (AMD EPYC)"}, {"method": "r²SCAN+rVV10", "program": "our DFT code", "values": {"formation energy": -1.013, "cohesive energy": 7.33}, "minus_measured": {"formation energy": -0.049, "cohesive energy": 0.2}, "volume_above_measured_percent": -0.5, "vCPU_hours": 0.023, "longest_run": "Our DFT code, r²SCAN+rVV10 relaxation (2 atoms, 22×22×22 k-mesh, 3 steps): 6 s on 4 vCPUs (AMD EPYC)", "notes_on_the_results": {"notes": ["Its formation energy is from ω-Ti (space group P6/mmm, lower in r²SCAN+rVV10 than its usual form) and graphite (space group P6_3/mmc)."]}}, {"method": "r²SCAN-L", "program": "VASP 6.6.1", "notes": ["In our tests this functional took one or more elements, which it isn't run on, to energies that seem too low by over 0.1 eV per atom. A compound could do the same."], "values": {"formation energy": -0.949}, "minus_measured": {"formation energy": 0.015}, "volume_above_measured_percent": 0.0}, {"method": "SCAN", "program": "VASP 6.6.1", "values": {"formation energy": -0.973}, "minus_measured": {"formation energy": -0.009}, "volume_above_measured_percent": -0.6, "notes_on_the_results": {"notes": ["Its formation energy is from ω-Ti (space group P6/mmm, ferrimagnetic in SCAN, unlike the real metal; SCAN puts this form 27 meV per atom lower than hcp Ti) and graphite (space group P6_3/mmc)."]}}], "hybrid functionals": [{"method": "HSE06", "program": "our DFT code", "values": {"formation energy": -0.977}, "minus_measured": {"formation energy": -0.013}, "volume_above_measured_percent": -1.6, "vCPU_hours": 1.0, "longest_run": "Our DFT code, HSE06 relaxation (2 atoms, 13×13×13 k-mesh, 4 steps): 94 s on 16 vCPUs (Intel Xeon)", "notes_on_the_results": {"notes": ["Its formation energy is from ω-Ti (space group P6/mmm, ferrimagnetic in the lowest state that our search found in HSE06, unlike the real metal; HSE06 puts this form 38 meV per atom lower than hcp Ti) and graphite (space group P6_3/mmc)."]}}, {"method": "HSE06", "program": "VASP 6.6.1", "values": {"formation energy": -0.971}, "minus_measured": {"formation energy": -0.007}, "volume_above_measured_percent": -1.7, "notes_on_the_results": {"notes": ["Its formation energy is from ω-Ti (space group P6/mmm, antiferromagnetic in the lowest state that our search found in HSE06, unlike the real metal; HSE06 puts this form 54 meV per atom lower than hcp Ti) and graphite (space group P6_3/mmc)."]}}, {"method": "HSE06+D3", "program": "our DFT code", "values": {"formation energy": -1.056}, "minus_measured": {"formation energy": -0.092}, "volume_above_measured_percent": -5.0, "vCPU_hours": 0.67, "longest_run": "Our DFT code, HSE06+D3 relaxation (2 atoms, 13×13×13 k-mesh, 4 steps): 60 s on 16 vCPUs (AMD EPYC)", "notes_on_the_results": {"notes": ["Its formation energy is from ω-Ti (space group P6/mmm, ferrimagnetic in the lowest state that our search found in HSE06+D3, unlike the real metal; HSE06+D3 puts this form 37 meV per atom lower than hcp Ti) and graphite (space group P6_3/mmc)."]}}, {"method": "HSEsol", "program": "our DFT code", "values": {"formation energy": -1.036}, "minus_measured": {"formation energy": -0.072}, "volume_above_measured_percent": -3.4, "vCPU_hours": 1.0, "longest_run": "Our DFT code, HSEsol relaxation (2 atoms, 13×13×13 k-mesh, 4 steps): 1.7 min on 16 vCPUs (AMD EPYC)", "notes_on_the_results": {"notes": ["Its formation energy is from ω-Ti (space group P6/mmm, ferrimagnetic in the lowest state that our search found in HSEsol, unlike the real metal; HSEsol puts this form 27 meV per atom lower than hcp Ti) and graphite (space group P6_3/mmc)."]}}, {"method": "r²SCAN0", "program": "our DFT code", "values": {"formation energy": -1.036}, "minus_measured": {"formation energy": -0.072}, "volume_above_measured_percent": -1.6, "vCPU_hours": 1.4, "longest_run": "Our DFT code, r²SCAN0 single point (2 atoms, 13×13×13 k-mesh, spin-polarised): 1.8 min on 16 vCPUs (AMD EPYC)", "notes_on_the_results": {"notes": ["Its formation energy is from ω-Ti (space group P6/mmm, ferrimagnetic in the lowest state that our search found in r²SCAN0, unlike the real metal; r²SCAN0 puts this form 99 meV per atom lower than hcp Ti) and graphite (space group P6_3/mmc)."]}}, {"method": "r²SCANh", "program": "our DFT code", "values": {"formation energy": -1.007}, "minus_measured": {"formation energy": -0.043}, "volume_above_measured_percent": -0.7, "vCPU_hours": 1.6, "longest_run": "Our DFT code, r²SCANh single point (2 atoms, 13×13×13 k-mesh, spin-polarised): 2.1 min on 16 vCPUs (AMD EPYC)", "notes_on_the_results": {"notes": ["Its formation energy is from ω-Ti (space group P6/mmm, ferrimagnetic in the lowest state that our search found in r²SCANh, unlike the real metal; r²SCANh puts this form 41 meV per atom lower than hcp Ti) and graphite (space group P6_3/mmc)."]}}], "the RPA": [{"method": "RPA", "program": "VASP 6.6.1", "structure_from": "r²SCAN", "qualified_as": {"formation energy": "from hcp Ti"}, "uncertainty_of_the_calculation": {"formation energy": 0.03, "cohesive energy": 0.31}, "notes": ["The RPA's orbitals, r²SCAN's and not PBEsol's, were chosen here partly because they matched measured energies and volumes slightly better, in tests that may have included this crystal."], "values": {"formation energy": -0.91, "cohesive energy": 6.75}, "minus_measured": {"formation energy": 0.05, "cohesive energy": -0.38}}]}, "without_a_value": [{"methods": ["AM05 in VASP"], "why": "It ran, and gave no value of this that we count. Its report says: Elemental C couldn't be calculated in AM05, so there is no formation energy."}, {"methods": ["AFQMC on cohesion, on r²SCAN in our DFT code"], "why": "Our set-up doesn't run it: As it's set up here, AFQMC walks closed shells at one k-point, so it takes only an insulator without moments, and this crystal isn't one."}, {"methods": ["diffusion Monte Carlo on cohesion, on r²SCAN in our DFT code"], "why": "Our set-up doesn't run it: As it's set up here, diffusion Monte Carlo takes only an insulator without moments, and this crystal isn't one."}]}